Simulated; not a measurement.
{"formula": "CaMn2O4", "space_group": "Pbcm", "property": "cell", "units": {"volume": "Å³ per atom", "a": "Å", "b": "Å", "c": "Å"}, "notes": ["The measured volume is a single paper's, mostly at room temperature, and other papers' can differ from it by 1 or 2%.", "A calculated cell leaves out zero-point and thermal expansion, unless its method names them.", "The starting structure is a measured one from the Crystallography Open Database, with 28 atoms in the primitive cell.", "The ground states with a U are in r²SCAN+U (U = 1.7 eV on Mn) and PBE+U (U = 3.9 eV on Mn).", "Each ground state has the lowest of a few collinear magnetic orders, which needn't be the real crystal's.", "A method without structure_from relaxed the crystal itself. Its time sums all of its runs on this crystal, with any search of magnetic orders. A method with structure_from starts from that ground state, whose runs its time leaves out, and so does one with relaxed_again_from, which then relaxes the crystal by its own method. Runs on elements and free atoms, which many crystals share, are mostly left out too. Machines differ, so like runs' times can differ severalfold. K-points are counted before symmetry."], "measured": [{"quantity": "volume", "value": 10.84, "conditions": "at 280 K", "source": "Zouari et al., Journal of Alloys and Compounds, 2003; COD 9012372"}, {"quantity": "a", "value": 3.149, "conditions": "at 280 K", "source": "Zouari et al., Journal of Alloys and Compounds, 2003; COD 9012372"}, {"quantity": "b", "value": 9.98, "conditions": "at 280 K", "source": "Zouari et al., Journal of Alloys and Compounds, 2003; COD 9012372"}, {"quantity": "c", "value": 9.66, "conditions": "at 280 K", "source": "Zouari et al., Journal of Alloys and Compounds, 2003; COD 9012372"}], "calculated": {"the local density approximation": [{"method": "LDA", "program": "our DFT code", "values": {"volume": 10.12, "a": 3.105, "b": 9.608, "c": 9.498}, "minus_measured": {"volume": -0.72, "a": -0.044, "b": -0.372, "c": -0.162}, "volume_above_measured_percent": -6.7, "magnetic_order": "antiferromagnetic", "vCPU_hours": 6.3, "longest_run": "Our DFT code, LDA single point with band energies (56 atoms, 72 k-points, bands at 54 k-points, spin-polarised): 2.1 min on 16 vCPUs (Intel Xeon)"}], "GGAs": [{"method": "AM05", "program": "VASP 6.6.1", "values": {"volume": 10.72, "a": 3.174, "b": 9.841, "c": 9.61}, "minus_measured": {"volume": -0.12, "a": 0.025, "b": -0.139, "c": -0.05}, "volume_above_measured_percent": -1.1, "magnetic_order": "antiferromagnetic"}, {"method": "BLYP", "program": "our DFT code", "values": {"volume": 11.91, "a": 3.321, "b": 10.29, "c": 9.758}, "minus_measured": {"volume": 1.07, "a": 0.172, "b": 0.31, "c": 0.098}, "volume_above_measured_percent": 9.8, "magnetic_order": "antiferromagnetic", "vCPU_hours": 5.0, "longest_run": "Our DFT code, BLYP single point with band energies (56 atoms, 60 k-points, bands at 54 k-points, spin-polarised): 97 s on 16 vCPUs (Intel Xeon)"}, {"method": "PBE", "program": "our DFT code", "values": {"volume": 11.26, "a": 3.237, "b": 10.041, "c": 9.701}, "minus_measured": {"volume": 0.42, "a": 0.088, "b": 0.061, "c": 0.041}, "volume_above_measured_percent": 3.9, "magnetic_order": "antiferromagnetic", "vCPU_hours": 5.4, "longest_run": "Our DFT code, PBE single point with band energies (56 atoms, 72 k-points, bands at 54 k-points, spin-polarised): 3.5 min on 16 vCPUs (Intel Xeon)"}, {"method": "PBEsol", "program": "our DFT code", "values": {"volume": 10.62, "a": 3.158, "b": 9.81, "c": 9.6}, "minus_measured": {"volume": -0.22, "a": 0.009, "b": -0.17, "c": -0.06}, "volume_above_measured_percent": -2.0, "magnetic_order": "antiferromagnetic", "vCPU_hours": 4.4, "longest_run": "Our DFT code, PBEsol single point with band energies (56 atoms, 72 k-points, bands at 54 k-points, spin-polarised): 1.8 min on 16 vCPUs (AMD EPYC)"}, {"method": "revPBE", "program": "our DFT code", "values": {"volume": 11.77, "a": 3.304, "b": 10.221, "c": 9.755}, "minus_measured": {"volume": 0.93, "a": 0.155, "b": 0.241, "c": 0.095}, "volume_above_measured_percent": 8.5, "magnetic_order": "antiferromagnetic", "vCPU_hours": 2.9, "longest_run": "Our DFT code, revPBE single point with band energies (56 atoms, 60 k-points, bands at 54 k-points, spin-polarised): 3.0 min on 16 vCPUs (AMD EPYC)"}, {"method": "RPBE", "program": "our DFT code", "values": {"volume": 11.97, "a": 3.332, "b": 10.293, "c": 9.775}, "minus_measured": {"volume": 1.13, "a": 0.183, "b": 0.313, "c": 0.115}, "volume_above_measured_percent": 10.4, "magnetic_order": "antiferromagnetic", "vCPU_hours": 2.3, "longest_run": "Our DFT code, RPBE single point with band energies (56 atoms, 60 k-points, bands at 54 k-points, spin-polarised): 2.1 min on 16 vCPUs (Intel Xeon)"}], "GGAs with dispersion forces": [{"method": "BEEF-vdW", "program": "VASP 6.6.1", "values": {"volume": 11.5, "a": 3.252, "b": 10.146, "c": 9.757}, "minus_measured": {"volume": 0.66, "a": 0.103, "b": 0.166, "c": 0.097}, "volume_above_measured_percent": 6.1, "magnetic_order": "antiferromagnetic"}, {"method": "optB86b-vdW", "program": "VASP 6.6.1", "values": {"volume": 10.8, "a": 3.167, "b": 9.883, "c": 9.662}, "minus_measured": {"volume": -0.04, "a": 0.018, "b": -0.097, "c": 0.002}, "volume_above_measured_percent": -0.4, "magnetic_order": "antiferromagnetic"}, {"method": "optB88-vdW", "program": "VASP 6.6.1", "values": {"volume": 10.94, "a": 3.181, "b": 9.937, "c": 9.686}, "minus_measured": {"volume": 0.1, "a": 0.032, "b": -0.043, "c": 0.026}, "volume_above_measured_percent": 0.9, "magnetic_order": "antiferromagnetic"}, {"method": "PBE+D3", "program": "our DFT code", "values": {"volume": 10.9, "a": 3.185, "b": 9.918, "c": 9.666}, "minus_measured": {"volume": 0.06, "a": 0.036, "b": -0.062, "c": 0.006}, "volume_above_measured_percent": 0.6, "magnetic_order": "antiferromagnetic", "vCPU_hours": 4.4, "longest_run": "Our DFT code, PBE+D3 single point with band energies (56 atoms, 72 k-points, bands at 54 k-points, spin-polarised): 95 s on 16 vCPUs (Intel Xeon)"}, {"method": "rev-vdW-DF2", "program": "VASP 6.6.1", "values": {"volume": 10.84, "a": 3.174, "b": 9.898, "c": 9.663}, "minus_measured": {"volume": 0.0, "a": 0.025, "b": -0.082, "c": 0.003}, "volume_above_measured_percent": 0.0, "magnetic_order": "antiferromagnetic"}, {"method": "revPBE+D3", "program": "our DFT code", "values": {"volume": 10.95, "a": 3.185, "b": 9.934, "c": 9.692}, "minus_measured": {"volume": 0.11, "a": 0.036, "b": -0.046, "c": 0.032}, "volume_above_measured_percent": 1.0, "magnetic_order": "antiferromagnetic", "vCPU_hours": 5.3, "longest_run": "Our DFT code, revPBE+D3 single point with band energies (56 atoms, 72 k-points, bands at 54 k-points, spin-polarised): 95 s on 16 vCPUs (Intel Xeon)"}, {"method": "rVV10", "program": "VASP 6.6.1", "values": {"volume": 11.2, "a": 3.209, "b": 10.036, "c": 9.735}, "minus_measured": {"volume": 0.36, "a": 0.06, "b": 0.056, "c": 0.075}, "volume_above_measured_percent": 3.3, "magnetic_order": "antiferromagnetic"}, {"method": "vdW-DF-cx", "program": "VASP 6.6.1", "values": {"volume": 10.69, "a": 3.156, "b": 9.842, "c": 9.638}, "minus_measured": {"volume": -0.15, "a": 0.007, "b": -0.138, "c": -0.022}, "volume_above_measured_percent": -1.4, "magnetic_order": "antiferromagnetic"}, {"method": "vdW-DF2", "program": "VASP 6.6.1", "values": {"volume": 11.82, "a": 3.283, "b": 10.247, "c": 9.836}, "minus_measured": {"volume": 0.98, "a": 0.134, "b": 0.267, "c": 0.176}, "volume_above_measured_percent": 9.0, "magnetic_order": "antiferromagnetic"}, {"method": "vdW-DF3-opt2", "program": "VASP 6.6.1", "values": {"volume": 10.76, "a": 3.165, "b": 9.871, "c": 9.649}, "minus_measured": {"volume": -0.08, "a": 0.016, "b": -0.109, "c": -0.011}, "volume_above_measured_percent": -0.7, "magnetic_order": "antiferromagnetic"}], "meta-GGAs": [{"method": "LAK", "program": "VASP 6.6.1", "values": {"volume": 11.23, "a": 3.191, "b": 10.135, "c": 9.725}, "minus_measured": {"volume": 0.39, "a": 0.042, "b": 0.155, "c": 0.065}, "volume_above_measured_percent": 3.6, "magnetic_order": "antiferromagnetic"}, {"method": "MS2", "program": "VASP 6.6.1", "values": {"volume": 10.85, "a": 3.171, "b": 9.918, "c": 9.658}, "minus_measured": {"volume": 0.01, "a": 0.022, "b": -0.062, "c": -0.002}, "volume_above_measured_percent": 0.1, "magnetic_order": "antiferromagnetic"}, {"method": "revTPSS", "program": "VASP 6.6.1", "values": {"volume": 10.84, "a": 3.169, "b": 9.887, "c": 9.691}, "minus_measured": {"volume": 0.0, "a": 0.02, "b": -0.093, "c": 0.031}, "volume_above_measured_percent": 0.0, "magnetic_order": "antiferromagnetic"}, {"method": "r²SCAN", "program": "our DFT code", "values": {"volume": 10.85, "a": 3.163, "b": 9.938, "c": 9.669}, "minus_measured": {"volume": 0.01, "a": 0.014, "b": -0.042, "c": 0.009}, "volume_above_measured_percent": 0.1, "magnetic_order": "antiferromagnetic", "vCPU_hours": 2.6, "longest_run": "Our DFT code, r²SCAN relaxation (56 atoms, 16 k-points, spin-polarised, 6 steps): 4.8 min on 4 vCPUs (Intel Xeon Platinum 8375C)"}, {"method": "r²SCAN", "program": "VASP 6.6.1", "values": {"volume": 10.87, "a": 3.164, "b": 9.946, "c": 9.672}, "minus_measured": {"volume": 0.03, "a": 0.015, "b": -0.034, "c": 0.012}, "volume_above_measured_percent": 0.3, "magnetic_order": "antiferromagnetic"}, {"method": "r²SCAN+D3", "program": "our DFT code", "values": {"volume": 10.73, "a": 3.146, "b": 9.897, "c": 9.649}, "minus_measured": {"volume": -0.11, "a": -0.003, "b": -0.083, "c": -0.011}, "volume_above_measured_percent": -1.0, "magnetic_order": "antiferromagnetic", "vCPU_hours": 4.4, "longest_run": "Our DFT code, r²SCAN+D3 single point with band energies (56 atoms, 72 k-points, bands at 54 k-points, spin-polarised): 3.4 min on 16 vCPUs (Intel Xeon)"}, {"method": "r²SCAN+D4", "program": "our DFT code", "values": {"volume": 10.76, "a": 3.151, "b": 9.91, "c": 9.651}, "minus_measured": {"volume": -0.08, "a": 0.002, "b": -0.07, "c": -0.009}, "volume_above_measured_percent": -0.7, "magnetic_order": "antiferromagnetic", "vCPU_hours": 4.6, "longest_run": "Our DFT code, r²SCAN+D4 single point with band energies (56 atoms, 72 k-points, bands at 54 k-points, spin-polarised): 2.4 min on 16 vCPUs (Intel Xeon)"}, {"method": "r²SCAN+rVV10", "program": "our DFT code", "values": {"volume": 10.71, "a": 3.143, "b": 9.89, "c": 9.649}, "minus_measured": {"volume": -0.13, "a": -0.006, "b": -0.09, "c": -0.011}, "volume_above_measured_percent": -1.2, "magnetic_order": "antiferromagnetic", "vCPU_hours": 4.5, "longest_run": "Our DFT code, r²SCAN+rVV10 single point with band energies (56 atoms, 72 k-points, bands at 54 k-points, spin-polarised): 96 s on 16 vCPUs (Intel Xeon)"}, {"method": "SCAN", "program": "VASP 6.6.1", "values": {"volume": 10.78, "a": 3.156, "b": 9.918, "c": 9.644}, "minus_measured": {"volume": -0.06, "a": 0.007, "b": -0.062, "c": -0.016}, "volume_above_measured_percent": -0.6, "magnetic_order": "antiferromagnetic"}], "functionals with a Hubbard U": [{"method": "PBE+U", "program": "our DFT code", "values": {"volume": 11.45, "a": 3.221, "b": 10.175, "c": 9.782}, "minus_measured": {"volume": 0.61, "a": 0.072, "b": 0.195, "c": 0.122}, "volume_above_measured_percent": 5.6, "magnetic_order": "antiferromagnetic", "vCPU_hours": 2.7, "longest_run": "Our DFT code, PBE+U single point with band energies (56 atoms, 60 k-points, bands at 54 k-points, spin-polarised): 2.1 min on 16 vCPUs (AMD EPYC)"}, {"method": "r²SCAN+U", "program": "our DFT code", "values": {"volume": 10.94, "a": 3.162, "b": 9.994, "c": 9.696}, "minus_measured": {"volume": 0.1, "a": 0.013, "b": 0.014, "c": 0.036}, "volume_above_measured_percent": 0.9, "magnetic_order": "antiferromagnetic", "vCPU_hours": 2.8, "H100_GPU_hours": 0.0015, "longest_run": "Our DFT code, r²SCAN+U single point (28 atoms, 24 k-points, spin-polarised, light settings): 2.0 min on 4 vCPUs (AMD EPYC 7R43)"}], "hybrid functionals": [{"method": "B3LYP", "program": "our DFT code", "values": {"volume": 11.3, "a": 3.221, "b": 10.111, "c": 9.717}, "minus_measured": {"volume": 0.46, "a": 0.072, "b": 0.131, "c": 0.057}, "volume_above_measured_percent": 4.3, "magnetic_order": "antiferromagnetic", "vCPU_hours": 13, "longest_run": "Our DFT code, B3LYP single point (56 atoms, 12 k-points, spin-polarised): 7.9 min on 32 vCPUs (AMD EPYC)"}, {"method": "HSE06", "program": "our DFT code", "values": {"volume": 10.93, "a": 3.173, "b": 9.99, "c": 9.657}, "minus_measured": {"volume": 0.09, "a": 0.024, "b": 0.01, "c": -0.003}, "volume_above_measured_percent": 0.8, "magnetic_order": "antiferromagnetic", "vCPU_hours": 11, "longest_run": "Our DFT code, HSE06 single point (28 atoms, 24 k-points, spin-polarised): 4.9 min on 16 vCPUs (Intel Xeon)"}, {"method": "HSE06+D3", "program": "our DFT code", "values": {"volume": 10.61, "a": 3.129, "b": 9.886, "c": 9.606}, "minus_measured": {"volume": -0.23, "a": -0.02, "b": -0.094, "c": -0.054}, "volume_above_measured_percent": -2.1, "magnetic_order": "antiferromagnetic", "vCPU_hours": 20, "longest_run": "Our DFT code, HSE06+D3 single point (56 atoms, 12 k-points, spin-polarised): 16 min on 32 vCPUs (Intel Xeon)"}, {"method": "HSEsol", "program": "our DFT code", "values": {"volume": 10.56, "a": 3.128, "b": 9.87, "c": 9.581}, "minus_measured": {"volume": -0.28, "a": -0.021, "b": -0.11, "c": -0.079}, "volume_above_measured_percent": -2.6, "magnetic_order": "antiferromagnetic", "vCPU_hours": 39, "longest_run": "Our DFT code, HSEsol relaxation (56 atoms, 12 k-points, spin-polarised, 7 steps): 26 min on 32 vCPUs (AMD EPYC)"}, {"method": "PBE0", "program": "our DFT code", "values": {"volume": 10.93, "a": 3.172, "b": 9.988, "c": 9.655}, "minus_measured": {"volume": 0.09, "a": 0.023, "b": 0.008, "c": -0.005}, "volume_above_measured_percent": 0.8, "magnetic_order": "antiferromagnetic", "vCPU_hours": 15, "longest_run": "Our DFT code, PBE0 relaxation (28 atoms, 24 k-points, spin-polarised, 5 steps): 7.3 min on 16 vCPUs (AMD EPYC)"}, {"method": "r²SCAN0", "program": "our DFT code", "values": {"volume": 10.73, "a": 3.139, "b": 9.929, "c": 9.636}, "minus_measured": {"volume": -0.11, "a": -0.01, "b": -0.051, "c": -0.024}, "volume_above_measured_percent": -1.1, "magnetic_order": "antiferromagnetic", "vCPU_hours": 14, "longest_run": "Our DFT code, r²SCAN0 single point (56 atoms, 12 k-points, spin-polarised): 7.5 min on 32 vCPUs (AMD EPYC)"}, {"method": "r²SCANh", "program": "our DFT code", "values": {"volume": 10.81, "a": 3.153, "b": 9.943, "c": 9.655}, "minus_measured": {"volume": -0.03, "a": 0.004, "b": -0.037, "c": -0.005}, "volume_above_measured_percent": -0.3, "magnetic_order": "antiferromagnetic", "vCPU_hours": 13, "longest_run": "Our DFT code, r²SCANh relaxation (28 atoms, 24 k-points, spin-polarised, 5 steps): 6.8 min on 16 vCPUs (AMD EPYC)"}]}, "without_a_value": [{"methods": ["OFR2 in VASP"], "why": "Our set-up doesn't run it."}]}